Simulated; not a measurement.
{"formula": "MgTiO3", "space_group": "R-3", "property": "formation and cohesive energy", "units": {"formation energy": "eV per atom", "cohesive energy": "eV per atom"}, "notes": ["A measured enthalpy of formation is usually for about 298 K, and from the elements in their standard states. It includes zero-point motion and the heat that the compound and its elements take up from 0 K, which a calculated formation energy leaves out.", "The measured volume is a single paper's, mostly at room temperature, and other papers' can differ from it by 1 or 2%.", "The starting structure is a measured one from the Crystallography Open Database, with 10 atoms in the primitive cell.", "A method without structure_from relaxed the crystal itself. Its time sums all of its runs on this crystal, with any search of magnetic orders. A method with structure_from starts from that ground state, whose runs its time leaves out, and so does one with relaxed_again_from, which then relaxes the crystal by its own method. Runs on elements and free atoms, which many crystals share, are mostly left out too. Machines differ, so like runs' times can differ severalfold. K-points are counted before symmetry."], "measured": [{"quantity": "enthalpy of formation", "value": -3.26, "conditions": "at room temperature, taken here to be of the form with space group R-3", "source": "quoted by Friedrich et al., arXiv:1811.08952, 2018"}, {"quantity": "cohesive energy", "value": 6.09, "conditions": "as an enthalpy, which we made from the first enthalpy of formation above and the elements' measured enthalpies of atomisation at 298 K", "source": "for the elements, Cox et al., CODATA Key Values for Thermodynamics, 1989", "remark": "Vibrations, and the free atoms' spin–orbit coupling, usually put such a value below the cohesive energy that is calculated without them, most of all with light or with heavy elements."}], "calculated": {"learned potentials": [{"method": "MACE-MPA-0 (a learned potential that was trained on PBE), at its own relaxed structure and not DFT's", "program": "UPET 0.3.1; MACE 0.3.16; ASE 3.30", "values": {"formation energy": -2.903}, "minus_measured": {"formation energy": 0.357}, "vCPU_hours": 0.54, "longest_run": "The learned potentials MACE-MPA-0, PET-MAD, PET-OMat and PET-OMATPES, relaxation in each (56 atoms): 56 s on 4 vCPUs (AMD EPYC)", "time_is_shared_with": ["PET-MAD", "PET-OMATPES", "PET-OMat"]}, {"method": "PET-MAD (a learned potential that was trained on r²SCAN), at its own relaxed structure and not DFT's", "program": "UPET 0.3.1; MACE 0.3.16; ASE 3.30", "values": {"formation energy": -3.259}, "minus_measured": {"formation energy": 0.001}, "vCPU_hours": 0.54, "longest_run": "The learned potentials MACE-MPA-0, PET-MAD, PET-OMat and PET-OMATPES, relaxation in each (56 atoms): 56 s on 4 vCPUs (AMD EPYC)", "time_is_shared_with": ["PET-OMATPES", "PET-OMat", "MACE-MPA-0"]}, {"method": "PET-OMat (a learned potential that was trained on PBE), at its own relaxed structure and not DFT's", "program": "UPET 0.3.1; MACE 0.3.16; ASE 3.30", "values": {"formation energy": -2.949}, "minus_measured": {"formation energy": 0.311}, "vCPU_hours": 0.54, "longest_run": "The learned potentials MACE-MPA-0, PET-MAD, PET-OMat and PET-OMATPES, relaxation in each (56 atoms): 56 s on 4 vCPUs (AMD EPYC)", "time_is_shared_with": ["PET-MAD", "PET-OMATPES", "MACE-MPA-0"]}, {"method": "PET-OMATPES (a learned potential that was trained on r²SCAN), at its own relaxed structure and not DFT's", "program": "UPET 0.3.1; MACE 0.3.16; ASE 3.30", "values": {"formation energy": -3.218}, "minus_measured": {"formation energy": 0.042}, "vCPU_hours": 0.54, "longest_run": "The learned potentials MACE-MPA-0, PET-MAD, PET-OMat and PET-OMATPES, relaxation in each (56 atoms): 56 s on 4 vCPUs (AMD EPYC)", "time_is_shared_with": ["PET-MAD", "PET-OMat", "MACE-MPA-0"]}], "the local density approximation": [{"method": "LDA", "program": "our DFT code", "notes": ["Its PAW files were made for PBE, and in tests two programs' LDA formation energies typically differed by 0.01 eV per atom, and by 0.02 in oxides."], "values": {"formation energy": -3.311}, "minus_measured": {"formation energy": -0.051}, "volume_above_measured_percent": -3.6, "vCPU_hours": 0.047, "longest_run": "Our DFT code, LDA relaxation (10 atoms, 98 k-points, 7 steps): 16 s on 4 vCPUs (Intel Xeon)"}], "GGAs": [{"method": "BLYP", "program": "our DFT code", "values": {"formation energy": -3.117}, "minus_measured": {"formation energy": 0.143}, "volume_above_measured_percent": 4.9, "vCPU_hours": 0.04, "longest_run": "Our DFT code, BLYP relaxation (10 atoms, 98 k-points, 10 steps): 12 s on 4 vCPUs (Intel Xeon)"}, {"method": "PBE", "program": "VASP 6.6.1", "values": {"formation energy": -2.954}, "minus_measured": {"formation energy": 0.306}, "volume_above_measured_percent": 2.7}, {"method": "PBE", "program": "our DFT code", "values": {"formation energy": -2.951}, "minus_measured": {"formation energy": 0.309}, "volume_above_measured_percent": 2.7, "vCPU_hours": 0.06, "longest_run": "Our DFT code, PBE single point (10 atoms, 98 k-points, spin-polarised): 13 s on 4 vCPUs (Intel Xeon)"}, {"method": "PBEsol", "program": "our DFT code", "values": {"formation energy": -3.034}, "minus_measured": {"formation energy": 0.226}, "volume_above_measured_percent": -0.4, "vCPU_hours": 0.049, "longest_run": "Our DFT code, PBEsol relaxation (10 atoms, 98 k-points, 6 steps): 20 s on 4 vCPUs (Intel Xeon)"}, {"method": "PBEsol", "program": "VASP 6.6.1", "values": {"formation energy": -3.042}, "minus_measured": {"formation energy": 0.218}, "volume_above_measured_percent": -0.4}, {"method": "revPBE", "program": "our DFT code", "values": {"formation energy": -2.795}, "minus_measured": {"formation energy": 0.465}, "volume_above_measured_percent": 4.9, "vCPU_hours": 0.036, "longest_run": "Our DFT code, revPBE single point (10 atoms, 98 k-points, spin-polarised): 10 s on 4 vCPUs (Intel Xeon)"}, {"method": "RPBE", "program": "our DFT code", "values": {"formation energy": -2.78}, "minus_measured": {"formation energy": 0.48}, "volume_above_measured_percent": 5.7, "vCPU_hours": 0.037, "longest_run": "Our DFT code, RPBE relaxation (10 atoms, 98 k-points, 10 steps): 12 s on 4 vCPUs (Intel Xeon)"}], "GGAs with dispersion forces": [{"method": "BEEF-vdW", "program": "VASP 6.6.1", "values": {"formation energy": -2.987}, "minus_measured": {"formation energy": 0.273}, "volume_above_measured_percent": 3.7}, {"method": "optB86b-vdW", "program": "VASP 6.6.1", "values": {"formation energy": -3.164}, "minus_measured": {"formation energy": 0.096}, "volume_above_measured_percent": 0.7}, {"method": "optB88-vdW", "program": "VASP 6.6.1", "values": {"formation energy": -3.265}, "minus_measured": {"formation energy": -0.005}, "volume_above_measured_percent": 1.3}, {"method": "PBE+D3", "program": "our DFT code", "values": {"formation energy": -3.018}, "minus_measured": {"formation energy": 0.242}, "volume_above_measured_percent": 0.2, "vCPU_hours": 0.057, "longest_run": "Our DFT code, PBE+D3 relaxation (10 atoms, 98 k-points, 6 steps): 22 s on 4 vCPUs (Intel Xeon)"}, {"method": "rev-vdW-DF2", "program": "VASP 6.6.1", "values": {"formation energy": -3.151}, "minus_measured": {"formation energy": 0.109}, "volume_above_measured_percent": 0.9}, {"method": "revPBE+D3", "program": "our DFT code", "values": {"formation energy": -2.932}, "minus_measured": {"formation energy": 0.328}, "volume_above_measured_percent": -0.1, "vCPU_hours": 0.036, "longest_run": "Our DFT code, revPBE+D3 single point (10 atoms, 98 k-points, spin-polarised): 11 s on 4 vCPUs (Intel Xeon)"}, {"method": "rVV10", "program": "VASP 6.6.1", "values": {"formation energy": -3.178}, "minus_measured": {"formation energy": 0.082}, "volume_above_measured_percent": 3.0}, {"method": "vdW-DF-cx", "program": "VASP 6.6.1", "values": {"formation energy": -3.103}, "minus_measured": {"formation energy": 0.157}, "volume_above_measured_percent": 0.3}, {"method": "vdW-DF2", "program": "VASP 6.6.1", "values": {"formation energy": -3.318}, "minus_measured": {"formation energy": -0.058}, "volume_above_measured_percent": 6.1}, {"method": "vdW-DF3-opt2", "program": "VASP 6.6.1", "values": {"formation energy": -3.186}, "minus_measured": {"formation energy": 0.074}, "volume_above_measured_percent": 0.4}, {"method": "BEEF-vdW, with its ensemble's spread", "program": "VASP 6.6.1", "relaxed_again_from": "r²SCAN", "uncertainty_of_the_calculation": {"formation energy": 0.3}, "values": {"formation energy": -2.987}, "minus_measured": {"formation energy": 0.273}}], "meta-GGAs": [{"method": "LAK", "program": "VASP 6.6.1", "values": {"formation energy": -3.263}, "minus_measured": {"formation energy": -0.003}, "volume_above_measured_percent": 1.0, "notes_on_the_results": {"notes": ["Its formation energy is from hcp Mg (space group P6_3/mmc), ω-Ti (space group P6/mmm, ferrimagnetic in LAK, unlike the real metal; LAK puts this form 16 meV per atom lower than hcp Ti) and O₂ molecules."]}}, {"method": "MS2", "program": "VASP 6.6.1", "values": {"formation energy": -3.091}, "minus_measured": {"formation energy": 0.169}, "volume_above_measured_percent": -0.5}, {"method": "revTPSS", "program": "VASP 6.6.1", "notes": ["In our tests this functional took one or more elements, which it isn't run on, to energies that seem too low by over 0.1 eV per atom. A compound could do the same."], "values": {"formation energy": -3.011}, "minus_measured": {"formation energy": 0.249}, "volume_above_measured_percent": 0.8}, {"method": "r²SCAN", "program": "our DFT code", "values": {"formation energy": -3.241, "cohesive energy": 6.22}, "minus_measured": {"formation energy": 0.019, "cohesive energy": 0.13}, "volume_above_measured_percent": -0.1, "vCPU_hours": 0.06, "longest_run": "Our DFT code, r²SCAN single point (10 atoms, 98 k-points, spin-polarised): 23 s on 4 vCPUs (Intel Xeon)", "notes_on_the_results": {"notes": ["Its formation energy is from hcp Mg (space group P6_3/mmc), ω-Ti (space group P6/mmm, lower in r²SCAN than its usual form) and O₂ molecules."]}}, {"method": "r²SCAN", "program": "VASP 6.6.1", "values": {"formation energy": -3.261, "cohesive energy": 6.22}, "minus_measured": {"formation energy": -0.001, "cohesive energy": 0.13}, "volume_above_measured_percent": -0.5, "notes_on_the_results": {"notes": ["Its formation energy is from hcp Mg (space group P6_3/mmc), ω-Ti (space group P6/mmm, lower in r²SCAN than its usual form) and O₂ molecules."]}}, {"method": "r²SCAN", "program": "ABINIT 10.8.3", "notes": ["With this program's PAW files, the formation energies of some oxides, nitrides and fluorides lay 0.04 to 0.07 eV per atom from another program's in tests."], "values": {"formation energy": -3.229}, "minus_measured": {"formation energy": 0.031}, "volume_above_measured_percent": 0.3, "notes_on_the_results": {"notes": ["Its formation energy is from hcp Mg (space group P6_3/mmc), ω-Ti (space group P6/mmm, lower in r²SCAN than its usual form) and O₂ molecules."]}}, {"method": "r²SCAN+D3", "program": "our DFT code", "values": {"formation energy": -3.276}, "minus_measured": {"formation energy": -0.016}, "volume_above_measured_percent": -1.2, "vCPU_hours": 0.077, "longest_run": "Our DFT code, r²SCAN+D3 single point (10 atoms, 98 k-points, spin-polarised): 35 s on 4 vCPUs (Intel Xeon)"}, {"method": "r²SCAN+D4", "program": "our DFT code", "values": {"formation energy": -3.295}, "minus_measured": {"formation energy": -0.035}, "volume_above_measured_percent": -0.9, "vCPU_hours": 0.08, "longest_run": "Our DFT code, r²SCAN+D4 single point (10 atoms, 98 k-points, spin-polarised): 34 s on 4 vCPUs (Intel Xeon)"}, {"method": "r²SCAN+rVV10", "program": "our DFT code", "values": {"formation energy": -3.294, "cohesive energy": 6.35}, "minus_measured": {"formation energy": -0.034, "cohesive energy": 0.26}, "volume_above_measured_percent": -0.9, "vCPU_hours": 0.078, "longest_run": "Our DFT code, r²SCAN+rVV10 single point (10 atoms, 98 k-points, spin-polarised): 26 s on 4 vCPUs (Intel Xeon)", "notes_on_the_results": {"notes": ["Its formation energy is from hcp Mg (space group P6_3/mmc), ω-Ti (space group P6/mmm, lower in r²SCAN+rVV10 than its usual form) and O₂ molecules."]}}, {"method": "SCAN", "program": "VASP 6.6.1", "values": {"formation energy": -3.294}, "minus_measured": {"formation energy": -0.034}, "volume_above_measured_percent": -1.1, "notes_on_the_results": {"notes": ["Its formation energy is from hcp Mg (space group P6_3/mmc), ω-Ti (space group P6/mmm, ferrimagnetic in SCAN, unlike the real metal; SCAN puts this form 27 meV per atom lower than hcp Ti) and O₂ molecules."]}}], "hybrid functionals": [{"method": "B3LYP", "program": "our DFT code", "values": {}, "minus_measured": {}, "volume_above_measured_percent": 1.5, "vCPU_hours": 0.25, "longest_run": "Our DFT code, B3LYP relaxation (10 atoms, 3×3×3 k-mesh, 6 steps): 26 s on 16 vCPUs (Intel Xeon)"}, {"method": "HSE06", "program": "our DFT code", "values": {"formation energy": -3.095}, "minus_measured": {"formation energy": 0.165}, "volume_above_measured_percent": -0.6, "vCPU_hours": 1.0, "longest_run": "Our DFT code, HSE06 relaxation (10 atoms, 3×3×3 k-mesh, 6 steps): 2.2 min on 16 vCPUs (Intel Xeon)", "notes_on_the_results": {"notes": ["Its formation energy is from hcp Mg (space group P6_3/mmc), ω-Ti (space group P6/mmm, ferrimagnetic in the lowest state that our search found in HSE06, unlike the real metal; HSE06 puts this form 38 meV per atom lower than hcp Ti) and O₂ molecules."]}}, {"method": "HSE06", "program": "VASP 6.6.1", "values": {"formation energy": -3.099}, "minus_measured": {"formation energy": 0.161}, "volume_above_measured_percent": -0.7, "notes_on_the_results": {"notes": ["Its formation energy is from hcp Mg (space group P6_3/mmc), ω-Ti (space group P6/mmm, antiferromagnetic in the lowest state that our search found in HSE06, unlike the real metal; HSE06 puts this form 54 meV per atom lower than hcp Ti) and O₂ molecules."]}}, {"method": "HSE06+D3", "program": "our DFT code", "values": {"formation energy": -3.15}, "minus_measured": {"formation energy": 0.11}, "volume_above_measured_percent": -3.3, "vCPU_hours": 0.51, "longest_run": "Our DFT code, HSE06+D3 relaxation (10 atoms, 3×3×3 k-mesh, 6 steps): 52 s on 16 vCPUs (Intel Xeon)", "notes_on_the_results": {"notes": ["Its formation energy is from hcp Mg (space group P6_3/mmc), ω-Ti (space group P6/mmm, ferrimagnetic in the lowest state that our search found in HSE06+D3, unlike the real metal; HSE06+D3 puts this form 37 meV per atom lower than hcp Ti) and O₂ molecules."]}}, {"method": "HSEsol", "program": "our DFT code", "values": {"formation energy": -3.185}, "minus_measured": {"formation energy": 0.075}, "volume_above_measured_percent": -2.7, "vCPU_hours": 0.75, "longest_run": "Our DFT code, HSEsol single point with band energies (10 atoms, 4×4×4 k-mesh, bands at 3 k-points): 2.0 min on 16 vCPUs (Intel Xeon)", "notes_on_the_results": {"notes": ["Its formation energy is from hcp Mg (space group P6_3/mmc), ω-Ti (space group P6/mmm, ferrimagnetic in the lowest state that our search found in HSEsol, unlike the real metal; HSEsol puts this form 27 meV per atom lower than hcp Ti) and O₂ molecules."]}}, {"method": "PBE0", "program": "our DFT code", "values": {}, "minus_measured": {}, "volume_above_measured_percent": -0.7, "vCPU_hours": 0.43, "longest_run": "Our DFT code, PBE0 relaxation (10 atoms, 3×3×3 k-mesh, 6 steps): 65 s on 16 vCPUs (Intel Xeon)"}, {"method": "r²SCAN0", "program": "our DFT code", "values": {}, "minus_measured": {}, "volume_above_measured_percent": -2.1, "vCPU_hours": 1.0, "longest_run": "Our DFT code, r²SCAN0 relaxation (10 atoms, 3×3×3 k-mesh, 6 steps): 2.3 min on 16 vCPUs (Intel Xeon)"}, {"method": "r²SCANh", "program": "our DFT code", "values": {}, "minus_measured": {}, "volume_above_measured_percent": -1.0, "vCPU_hours": 0.55, "longest_run": "Our DFT code, r²SCANh single point with band energies (10 atoms, 4×4×4 k-mesh, bands at 4 k-points): 93 s on 16 vCPUs (Intel Xeon)"}], "the RPA": [{"method": "RPA", "program": "VASP 6.6.1", "structure_from": "r²SCAN", "qualified_as": {"formation energy": "from hcp Ti"}, "uncertainty_of_the_calculation": {"formation energy": 0.03, "cohesive energy": 0.13}, "notes": ["The RPA's orbitals, r²SCAN's and not PBEsol's, were chosen here partly because they matched measured energies and volumes slightly better, in tests that may have included this crystal."], "values": {"formation energy": -3.19, "cohesive energy": 5.86}, "minus_measured": {"formation energy": 0.07, "cohesive energy": -0.23}}], "quantum Monte Carlo and coupled clusters": [{"method": "diffusion Monte Carlo", "program": "QMCPACK 4.4.0; Quantum ESPRESSO 7.5", "structure_from": "r²SCAN", "uncertainty_of_the_calculation": {"cohesive energy": 0.09}, "notes": ["In our tests, compounds of Ti were bound too weakly, by up to 0.8 eV for each such atom, so the cohesive energy of MgTiO₃ may be up to 0.16 eV per atom too low, beyond its error."], "values": {"cohesive energy": 6.04}, "minus_measured": {"cohesive energy": -0.05}}]}, "without_a_value": [{"methods": ["AM05 in VASP"], "why": "It ran, and gave no value of this that we count. Its report says: Elemental O couldn't be calculated in AM05, so there is no formation energy."}, {"methods": ["r²SCAN-L in VASP"], "why": "Our set-up doesn't run it."}, {"methods": ["OFR2 in VASP"], "why": "Our set-up doesn't run it."}, {"methods": ["AFQMC on cohesion, on r²SCAN in our DFT code"], "why": "It gave no result. Our DFT code calculated the energy by auxiliary-field quantum Monte Carlo (AFQMC) for the structure that r²SCAN relaxed, in a supercell of 10 atoms at one k-point, with a basis made from PBEsol's orbitals. VASP carried it to the infinite crystal by the random-phase approximation (RPA) on Hartree–Fock orbitals. There is no value, since the walk, which has no constraint, lost its mean phase in this supercell, so that its energy may be off by more than its error. Its energies give a cohesive energy of 6.10 ± 0.10 eV per atom, which is too unsure to count as a value. On the same structure, Hartree–Fock gives 3.79 eV per atom, and with the RPA's correlation on its orbitals it gives 5.58."}]}